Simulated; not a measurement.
{"formula": "BaSi2O5", "space_group": "Pnma", "property": "cell", "units": {"volume": "Å³ per atom", "a": "Å", "b": "Å", "c": "Å"}, "notes": ["The measured volume is a single paper's, mostly at room temperature, and other papers' can differ from it by 1 or 2%.", "A calculated cell leaves out zero-point and thermal expansion, unless its method names them.", "The starting structure is a measured one from the Crystallography Open Database, with 32 atoms in the primitive cell.", "A method without structure_from relaxed the crystal itself. Its time sums all of its runs on this crystal, with any search of magnetic orders. A method with structure_from starts from that ground state, whose runs its time leaves out, and so does one with relaxed_again_from, which then relaxes the crystal by its own method. Runs on elements and free atoms, which many crystals share, are mostly left out too. Machines differ, so like runs' times can differ severalfold. K-points are counted before symmetry."], "measured": [{"quantity": "volume", "value": 15.05, "conditions": "at an unlisted temperature", "source": "Douglass, American Mineralogist 43, 517, 1958; COD 9000082"}, {"quantity": "a", "value": 13.53, "conditions": "at an unlisted temperature", "source": "Douglass, American Mineralogist 43, 517, 1958; COD 9000082"}, {"quantity": "b", "value": 7.69, "conditions": "at an unlisted temperature", "source": "Douglass, American Mineralogist 43, 517, 1958; COD 9000082"}, {"quantity": "c", "value": 4.63, "conditions": "at an unlisted temperature", "source": "Douglass, American Mineralogist 43, 517, 1958; COD 9000082"}], "calculated": {"the local density approximation": [{"method": "LDA", "program": "dft", "values": {"volume": 14.37, "a": 13.305, "b": 7.592, "c": 4.553}, "minus_measured": {"volume": -0.68, "a": -0.225, "b": -0.098, "c": -0.077}, "volume_above_measured_percent": -4.5, "vCPU_hours": 0.21, "longest_run": "LDA single point (32 atoms, 24 k-points, spin-polarised): 21 s on 4 vCPUs (AMD EPYC)"}], "GGAs": [{"method": "BLYP", "program": "dft", "values": {"volume": 16.16, "a": 13.825, "b": 7.851, "c": 4.763}, "minus_measured": {"volume": 1.11, "a": 0.295, "b": 0.161, "c": 0.133}, "volume_above_measured_percent": 7.3, "vCPU_hours": 0.44, "longest_run": "BLYP relaxation (32 atoms, 24 k-points, 9 steps): 48 s on 16 vCPUs (Intel Xeon)"}, {"method": "PBE", "program": "dft", "values": {"volume": 15.62, "a": 13.661, "b": 7.779, "c": 4.704}, "minus_measured": {"volume": 0.57, "a": 0.131, "b": 0.089, "c": 0.074}, "volume_above_measured_percent": 3.8, "vCPU_hours": 0.22, "longest_run": "PBE single point (32 atoms, 24 k-points, spin-polarised): 21 s on 4 vCPUs (AMD EPYC)"}, {"method": "PBEsol", "program": "dft", "values": {"volume": 14.95, "a": 13.46, "b": 7.682, "c": 4.627}, "minus_measured": {"volume": -0.1, "a": -0.07, "b": -0.008, "c": -0.003}, "volume_above_measured_percent": -0.7, "vCPU_hours": 0.43, "longest_run": "PBEsol relaxation (32 atoms, 24 k-points, 7 steps): 41 s on 16 vCPUs (Intel Xeon)"}, {"method": "revPBE", "program": "dft", "values": {"volume": 16.15, "a": 13.8, "b": 7.858, "c": 4.767}, "minus_measured": {"volume": 1.1, "a": 0.27, "b": 0.168, "c": 0.137}, "volume_above_measured_percent": 7.3, "vCPU_hours": 0.27, "longest_run": "revPBE single point with band energies (32 atoms, 24 k-points, bands at 45 k-points): 22 s on 16 vCPUs (AMD EPYC)"}, {"method": "RPBE", "program": "dft", "values": {"volume": 16.32, "a": 13.849, "b": 7.883, "c": 4.784}, "minus_measured": {"volume": 1.27, "a": 0.319, "b": 0.193, "c": 0.154}, "volume_above_measured_percent": 8.4, "vCPU_hours": 0.25, "longest_run": "RPBE relaxation (32 atoms, 24 k-points, 9 steps): 22 s on 16 vCPUs (Intel Xeon)"}], "GGAs with dispersion forces": [{"method": "PBE+D3", "program": "dft", "values": {"volume": 15.1, "a": 13.553, "b": 7.71, "c": 4.624}, "minus_measured": {"volume": 0.05, "a": 0.023, "b": 0.02, "c": -0.006}, "volume_above_measured_percent": 0.3, "vCPU_hours": 0.22, "longest_run": "PBE+D3 single point (32 atoms, 24 k-points, spin-polarised): 22 s on 4 vCPUs (AMD EPYC)"}, {"method": "revPBE+D3", "program": "dft", "values": {"volume": 15.1, "a": 13.603, "b": 7.717, "c": 4.605}, "minus_measured": {"volume": 0.05, "a": 0.073, "b": 0.027, "c": -0.025}, "volume_above_measured_percent": 0.3, "vCPU_hours": 0.31, "longest_run": "revPBE+D3 relaxation (32 atoms, 24 k-points, 8 steps): 21 s on 16 vCPUs (Intel Xeon)"}], "meta-GGAs": [{"method": "r²SCAN", "program": "dft", "values": {"volume": 15.11, "a": 13.56, "b": 7.699, "c": 4.632}, "minus_measured": {"volume": 0.06, "a": 0.03, "b": 0.009, "c": 0.002}, "volume_above_measured_percent": 0.4, "vCPU_hours": 0.29, "longest_run": "r²SCAN single point (32 atoms, 24 k-points, spin-polarised): 29 s on 4 vCPUs (AMD EPYC)"}, {"method": "r²SCAN+D3", "program": "dft", "values": {"volume": 14.88, "a": 13.512, "b": 7.668, "c": 4.597}, "minus_measured": {"volume": -0.17, "a": -0.018, "b": -0.022, "c": -0.033}, "volume_above_measured_percent": -1.1, "vCPU_hours": 0.52, "longest_run": "r²SCAN+D3 single point (32 atoms, 120 k-points): 54 s on 16 vCPUs (Intel Xeon)"}, {"method": "r²SCAN+D4", "program": "dft", "values": {"volume": 14.93, "a": 13.519, "b": 7.675, "c": 4.605}, "minus_measured": {"volume": -0.12, "a": -0.011, "b": -0.015, "c": -0.025}, "volume_above_measured_percent": -0.8, "vCPU_hours": 0.35, "longest_run": "r²SCAN+D4 single point (32 atoms, 24 k-points, spin-polarised): 27 s on 4 vCPUs (AMD EPYC)"}, {"method": "r²SCAN+rVV10", "program": "dft", "values": {"volume": 14.84, "a": 13.497, "b": 7.666, "c": 4.588}, "minus_measured": {"volume": -0.21, "a": -0.033, "b": -0.024, "c": -0.042}, "volume_above_measured_percent": -1.4, "vCPU_hours": 0.5, "longest_run": "r²SCAN+rVV10 single point with band energies (32 atoms, 24 k-points, bands at 45 k-points): 24 s on 16 vCPUs (AMD EPYC)"}], "hybrid functionals": [{"method": "B3LYP", "program": "dft", "values": {"volume": 15.7, "a": 13.715, "b": 7.774, "c": 4.712}, "minus_measured": {"volume": 0.65, "a": 0.185, "b": 0.084, "c": 0.082}, "volume_above_measured_percent": 4.3, "vCPU_hours": 1.2, "longest_run": "B3LYP single point with band energies (32 atoms, 18 k-points, bands at 1 k-point): 2.2 min on 16 vCPUs (Intel Xeon)"}, {"method": "HSE06", "program": "dft", "values": {"volume": 15.26, "a": 13.564, "b": 7.717, "c": 4.666}, "minus_measured": {"volume": 0.21, "a": 0.034, "b": 0.027, "c": 0.036}, "volume_above_measured_percent": 1.4, "vCPU_hours": 0.71, "longest_run": "HSE06 single point with band energies (32 atoms, 18 k-points, bands at 1 k-point): 57 s on 16 vCPUs (Intel Xeon)"}, {"method": "HSE06+D3", "program": "dft", "values": {"volume": 14.66, "a": 13.43, "b": 7.636, "c": 4.573}, "minus_measured": {"volume": -0.39, "a": -0.1, "b": -0.054, "c": -0.057}, "volume_above_measured_percent": -2.6, "vCPU_hours": 0.86, "longest_run": "HSE06 single point with band energies (32 atoms, 18 k-points, bands at 1 k-point): 32 s on 16 vCPUs (AMD EPYC)"}, {"method": "HSEsol", "program": "dft", "values": {"volume": 14.79, "a": 13.425, "b": 7.646, "c": 4.61}, "minus_measured": {"volume": -0.26, "a": -0.105, "b": -0.044, "c": -0.02}, "volume_above_measured_percent": -1.8, "vCPU_hours": 3.9, "longest_run": "HSEsol relaxation (32 atoms, 6 k-points, 9 steps): 12 min on 16 vCPUs (Intel Xeon)"}, {"method": "PBE0", "program": "dft", "values": {"volume": 15.24, "a": 13.557, "b": 7.714, "c": 4.663}, "minus_measured": {"volume": 0.19, "a": 0.027, "b": 0.024, "c": 0.033}, "volume_above_measured_percent": 1.2, "vCPU_hours": 0.94, "longest_run": "PBE0 relaxation (32 atoms, 6 k-points, 6 steps): 87 s on 16 vCPUs (Intel Xeon)"}, {"method": "r²SCAN0", "program": "dft", "values": {"volume": 14.95, "a": 13.507, "b": 7.668, "c": 4.62}, "minus_measured": {"volume": -0.1, "a": -0.023, "b": -0.022, "c": -0.01}, "volume_above_measured_percent": -0.7, "vCPU_hours": 1.1, "longest_run": "r²SCAN0 relaxation (32 atoms, 6 k-points, 7 steps): 89 s on 16 vCPUs (Intel Xeon)"}, {"method": "r²SCANh", "program": "dft", "values": {"volume": 15.05, "a": 13.538, "b": 7.687, "c": 4.628}, "minus_measured": {"volume": 0.0, "a": 0.008, "b": -0.003, "c": -0.002}, "volume_above_measured_percent": 0.0, "vCPU_hours": 0.65, "longest_run": "r²SCANh relaxation (32 atoms, 6 k-points, 6 steps): 43 s on 16 vCPUs (AMD EPYC)"}]}}